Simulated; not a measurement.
{"formula": "Co", "space_group": "P6_3/mmc", "property": "thermal expansion", "units": {"linear thermal expansion": "10⁻⁶/K"}, "notes": ["The starting structure is a measured one from the Crystallography Open Database, with 2 atoms in the primitive cell.", "Each ground state has the lowest of a few collinear magnetic orders, which needn't be the real crystal's.", "A method without structure_from relaxed the crystal itself. Its time sums all of its runs on this crystal, with any search of magnetic orders. A method with structure_from starts from that ground state, whose runs its time leaves out, and so does one with relaxed_again_from, which then relaxes the crystal by its own method. Runs on elements and free atoms, which many crystals share, are mostly left out too. Machines differ, so like runs' times can differ severalfold. K-points are counted before symmetry."], "measured": [{"quantity": "linear thermal expansion", "value": 13, "conditions": "at 298 K", "source": "quoted by Wikipedia"}, {"quantity": "Grüneisen parameter", "value": 2, "conditions": "from expansion, compressibility and heat capacity", "source": "assessed by Murali et al., arXiv:1504.03537, 2015"}], "calculated": {"learned potentials": [{"method": "PET-OMat, quasi-harmonic to first order, on a structure that the potential relaxed and DFT didn't, at 300 K", "program": "the learned potential PET-OMat", "relaxed_again_from": "r²SCAN", "calculation": "quasi-harmonic phonons in a learned potential", "qualified_as": {"linear thermal expansion": "a mean over directions"}, "notes": ["The axes are those of its cell in P6_3/mmc, with a = 2.49 and c = 4.01 Å. The values along them are very unsure: the length of our pulls alone can part two equivalent directions by 10 × 10⁻⁶/K, as it did when hcp Zr was treated as orthorhombic. It leaves out electrons, spins, defects, melting and other changes of phase, and any anharmonicity beyond the modes' shift with strain.", "This first-order formula was chosen here over the full quasi-harmonic one because it matched measured expansions better, and this crystal may have been among those compared."], "values": {"linear thermal expansion": 15.9, "Grüneisen parameter": 2.23}, "minus_measured": {"linear thermal expansion": 2.9, "Grüneisen parameter": 0.23}, "vCPU_hours": 0.02, "longest_run": "The learned potential PET-OMat, relaxation, and quasi-harmonic phonons in supercells (2-atom unit cell): 12 s on 4 vCPUs (Intel Xeon)"}], "GGAs": [{"method": "PBEsol, quasi-harmonic to first order, at 300 K, on the crystal relaxed again in that", "program": "The DFT code; the learned potential PET-OMat", "relaxed_again_from": "r²SCAN", "calculation": "quasi-harmonic phonons", "magnetic_order_of_its_ground_state": "ferromagnetic", "qualified_as": {"linear thermal expansion": "a mean over directions"}, "notes": ["Learned potentials only chose its wavevectors and screened its stability.", "This first-order formula was chosen here over the full quasi-harmonic one because it matched measured expansions better, and this crystal may have been among those compared."], "values": {"linear thermal expansion": 10.3, "Grüneisen parameter": 1.98}, "minus_measured": {"linear thermal expansion": -2.7, "Grüneisen parameter": -0.02}, "vCPU_hours": 4.5, "longest_run": "PBEsol single point (8 atoms, 392 k-points, spin-polarised): 56 s on 4 vCPUs (Intel Xeon)", "notes_on_the_results": {"notes": ["In our test the first-order coefficient in plain PBEsol was 12% too low for Ti, and 14% for Cu."]}}], "meta-GGAs": [{"method": "r²SCAN, quasi-harmonic to first order, at 300 K", "program": "The DFT code; the learned potential PET-OMat", "structure_from": "r²SCAN", "calculation": "quasi-harmonic phonons", "magnetic_order_of_its_ground_state": "ferromagnetic", "qualified_as": {"linear thermal expansion": "a mean over directions"}, "notes": ["Learned potentials only chose its wavevectors and screened its stability.", "In our test the first-order coefficient in plain r²SCAN was 15% too low for Ti, and 11% for Cu.", "This first-order formula was chosen here over the full quasi-harmonic one because it matched measured expansions better, and this crystal may have been among those compared."], "values": {"linear thermal expansion": 16.3, "Grüneisen parameter": 2.96}, "minus_measured": {"linear thermal expansion": 3.3, "Grüneisen parameter": 0.96}, "vCPU_hours": 6.9, "longest_run": "r²SCAN single point (12 atoms, 245 k-points, spin-polarised): 2.0 min on 16 vCPUs (Intel Xeon)"}]}, "without_a_value": [{"methods": ["quasi-harmonic phonons in a learned potential (potential: PET-MAD), on r²SCAN"], "why": "Our set-up doesn't run it: PET-MAD learned from calculations without spin."}, {"methods": ["quasi-harmonic phonons in a learned potential (potential: PET-OMAD), on r²SCAN"], "why": "Our set-up doesn't run it: PET-OMAD learned from calculations without spin."}]}